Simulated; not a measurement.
{"formula": "KCl", "space_group": "Fm-3m", "property": "thermal conductivity of the lattice", "units": {"thermal conductivity of the lattice": "W/(m K)"}, "notes": ["Defects scatter too, so a real sample's value tends to lie below a perfect crystal's.", "The starting structure is a measured one from the Crystallography Open Database, with 2 atoms in the primitive cell.", "A method without structure_from relaxed the crystal itself. Its time sums all of its runs on this crystal, with any search of magnetic orders. A method with structure_from starts from that ground state, whose runs its time leaves out, and so does one with relaxed_again_from, which then relaxes the crystal by its own method. Runs on elements and free atoms, which many crystals share, are mostly left out too. Machines differ, so like runs' times can differ severalfold. K-points are counted before symmetry."], "measured": [{"quantity": "thermal conductivity of the lattice", "value": 7.1, "conditions": "at 300 K", "source": "quoted by Toher et al., arXiv:1407.7789, 2014"}], "calculated": {"other methods": [{"method": "Slack's formula on r²SCAN's elastic constants, at 300 K", "program": "dft", "structure_from": "r²SCAN", "calculation": "Christoffel's equation for sound", "notes": ["This is Slack's formula, with a Grüneisen parameter that is only guessed from Poisson's ratio. No scattering of phonons was calculated, and it is often over twofold off."], "values": {"thermal conductivity of the lattice": 3.85}, "minus_measured": {"thermal conductivity of the lattice": -3.25}, "vCPU_hours": 0.0089, "longest_run": "r²SCAN relaxation in a fixed cell for the elastic constants (2 atoms, 7×7×7 k-mesh, 1 step): 4 s on 4 vCPUs (Intel Xeon)"}]}}